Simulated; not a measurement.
{"formula": "NiS2", "space_group": "Pa-3", "property": "cell", "units": {"volume": "Å³ per atom", "a": "Å"}, "notes": ["The measured volume is a single paper's, mostly at room temperature, and other papers' can differ from it by 1 or 2%.", "A calculated cell leaves out zero-point and thermal expansion, unless its method names them.", "The starting structure is a measured one from the Crystallography Open Database, with 12 atoms in the primitive cell.", "The ground states with a U are in PBE+U (U = 6.2 eV on Ni).", "Each ground state has the lowest of a few collinear magnetic orders, which needn't be the real crystal's.", "A method without structure_from relaxed the crystal itself. Its time sums all of its runs on this crystal, with any search of magnetic orders. A method with structure_from starts from that ground state, whose runs its time leaves out, and so does one with relaxed_again_from, which then relaxes the crystal by its own method. Runs on elements and free atoms, which many crystals share, are mostly left out too. Machines differ, so like runs' times can differ severalfold. K-points are counted before symmetry."], "notes_on_several_methods": [{"methods": ["BLYP", "PBE in our DFT code", "PBEsol in our DFT code", "revPBE", "RPBE", "BEEF-vdW", "optB86b-vdW", "optB88-vdW", "PBE+D3", "rev-vdW-DF2", "revPBE+D3", "rVV10", "vdW-DF-cx", "vdW-DF2", "vdW-DF3-opt2", "OFR2", "revTPSS"], "note": "The ground state's runs didn't search the filling of the open d or f shell, so a state of lower energy, perhaps with a gap, may have been missed."}], "measured": [{"quantity": "volume", "value": 15.32, "conditions": "at 295 K", "source": "Zeitschrift für Kristallographie 186, 213, 1989; COD 9008392"}, {"quantity": "a", "value": 5.686, "conditions": "at 295 K", "source": "Zeitschrift für Kristallographie 186, 213, 1989; COD 9008392"}], "calculated": {"learned potentials": [{"method": "MACE-MPA-0 (a learned potential that was trained on PBE), at its own relaxed structure and not DFT's", "program": "UPET 0.3.1; MACE 0.3.16; ASE 3.30", "calculation": "a look by learned potentials", "values": {"volume": 14.74}, "minus_measured": {"volume": -0.58}, "vCPU_hours": 0.3, "longest_run": "The learned potentials MACE-MPA-0, PET-MAD, PET-OMat and PET-OMATPES, relaxation in each (32 atoms): 1.9 min on 4 vCPUs (AMD EPYC)", "time_is_shared_with": ["PET-OMATPES", "PET-OMat"]}, {"method": "PET-OMat (a learned potential that was trained on PBE), at its own relaxed structure and not DFT's", "program": "UPET 0.3.1; MACE 0.3.16; ASE 3.30", "calculation": "a look by learned potentials", "values": {"volume": 14.76}, "minus_measured": {"volume": -0.56}, "vCPU_hours": 0.3, "longest_run": "The learned potentials MACE-MPA-0, PET-MAD, PET-OMat and PET-OMATPES, relaxation in each (32 atoms): 1.9 min on 4 vCPUs (AMD EPYC)", "time_is_shared_with": ["PET-OMATPES", "MACE-MPA-0"]}, {"method": "PET-OMATPES (a learned potential that was trained on r²SCAN), at its own relaxed structure and not DFT's", "program": "UPET 0.3.1; MACE 0.3.16; ASE 3.30", "calculation": "a look by learned potentials", "values": {"volume": 15.38}, "minus_measured": {"volume": 0.06}, "vCPU_hours": 0.3, "longest_run": "The learned potentials MACE-MPA-0, PET-MAD, PET-OMat and PET-OMATPES, relaxation in each (32 atoms): 1.9 min on 4 vCPUs (AMD EPYC)", "time_is_shared_with": ["PET-OMat", "MACE-MPA-0"]}], "the local density approximation": [{"method": "LDA", "program": "our DFT code", "values": {"volume": 13.63, "a": 5.469}, "minus_measured": {"volume": -1.69, "a": -0.217}, "volume_above_measured_percent": -11.0, "magnetic_order": "none", "vCPU_hours": 1.2, "longest_run": "Our DFT code, LDA single point (24 atoms, 128 k-points, spin-polarised, light settings): 1.8 min on 16 vCPUs (Intel Xeon)"}], "GGAs": [{"method": "AM05", "program": "VASP 6.6.1", "values": {"volume": 14.02, "a": 5.52}, "minus_measured": {"volume": -1.3, "a": -0.166}, "volume_above_measured_percent": -8.5, "magnetic_order": "none"}, {"method": "BLYP", "program": "our DFT code", "values": {"volume": 16.34, "a": 5.81}, "minus_measured": {"volume": 1.02, "a": 0.124}, "volume_above_measured_percent": 6.7, "magnetic_order": "antiferromagnetic", "vCPU_hours": 3.2, "longest_run": "Our DFT code, BLYP single point (12 atoms, 432 k-points, spin-polarised): 4.3 min on 4 vCPUs (Intel Xeon)"}, {"method": "PBE", "program": "our DFT code", "values": {"volume": 14.94, "a": 5.638}, "minus_measured": {"volume": -0.38, "a": -0.048}, "volume_above_measured_percent": -2.5, "magnetic_order": "antiferromagnetic", "vCPU_hours": 1.3, "longest_run": "Our DFT code, PBE single point (24 atoms, 128 k-points, spin-polarised, light settings): 84 s on 16 vCPUs (Intel Xeon)"}, {"method": "PBEsol", "program": "our DFT code", "values": {"volume": 14.0, "a": 5.518}, "minus_measured": {"volume": -1.32, "a": -0.168}, "volume_above_measured_percent": -8.6, "magnetic_order": "antiferromagnetic, undecided", "vCPU_hours": 2.2, "longest_run": "Our DFT code, PBEsol single point (12 atoms, 250 k-points, spin-polarised, light settings): 2.9 min on 4 vCPUs (Intel Xeon)"}, {"method": "PBEsol", "program": "VASP 6.6.1", "values": {"volume": 14.04, "a": 5.524}, "minus_measured": {"volume": -1.28, "a": -0.162}, "volume_above_measured_percent": -8.3, "magnetic_order": "none"}, {"method": "revPBE", "program": "our DFT code", "values": {"volume": 15.37, "a": 5.693}, "minus_measured": {"volume": 0.05, "a": 0.007}, "volume_above_measured_percent": 0.4, "magnetic_order": "antiferromagnetic", "vCPU_hours": 2.8, "longest_run": "Our DFT code, revPBE relaxation (12 atoms, 250 k-points, spin-polarised, 7 steps): 3.4 min on 16 vCPUs (Intel Xeon)"}, {"method": "RPBE", "program": "our DFT code", "values": {"volume": 15.56, "a": 5.716}, "minus_measured": {"volume": 0.24, "a": 0.03}, "volume_above_measured_percent": 1.6, "magnetic_order": "antiferromagnetic", "vCPU_hours": 2.9, "longest_run": "Our DFT code, RPBE relaxation (12 atoms, 250 k-points, spin-polarised, 7 steps): 2.8 min on 16 vCPUs (Intel Xeon)"}], "GGAs with dispersion forces": [{"method": "BEEF-vdW", "program": "VASP 6.6.1", "values": {"volume": 15.55, "a": 5.715}, "minus_measured": {"volume": 0.23, "a": 0.029}, "volume_above_measured_percent": 1.5, "magnetic_order": "antiferromagnetic"}, {"method": "optB86b-vdW", "program": "VASP 6.6.1", "values": {"volume": 14.66, "a": 5.603}, "minus_measured": {"volume": -0.66, "a": -0.083}, "volume_above_measured_percent": -4.3, "magnetic_order": "antiferromagnetic"}, {"method": "optB88-vdW", "program": "VASP 6.6.1", "values": {"volume": 15.1, "a": 5.658}, "minus_measured": {"volume": -0.22, "a": -0.028}, "volume_above_measured_percent": -1.5, "magnetic_order": "antiferromagnetic"}, {"method": "PBE+D3", "program": "our DFT code", "caution": "Some of these results are doubtful; see the notes after them.", "values": {"volume": 14.31, "a": 5.559}, "minus_measured": {"volume": -1.01, "a": -0.127}, "volume_above_measured_percent": -6.6, "magnetic_order": "antiferromagnetic", "vCPU_hours": 1.2, "longest_run": "Our DFT code, PBE+D3 single point (24 atoms, 128 k-points, spin-polarised, light settings): 52 s on 16 vCPUs (AMD EPYC)", "notes_on_the_results": {"notes": ["D3's coefficients change steeply with this crystal's size, which may have given it a false cell, energy, modulus or magnetic order."]}}, {"method": "rev-vdW-DF2", "program": "VASP 6.6.1", "values": {"volume": 14.68, "a": 5.605}, "minus_measured": {"volume": -0.64, "a": -0.081}, "volume_above_measured_percent": -4.2, "magnetic_order": "antiferromagnetic"}, {"method": "revPBE+D3", "program": "our DFT code", "caution": "Some of these results are doubtful; see the notes after them.", "values": {"volume": 14.08, "a": 5.528}, "minus_measured": {"volume": -1.24, "a": -0.158}, "volume_above_measured_percent": -8.1, "magnetic_order": "antiferromagnetic", "vCPU_hours": 2.3, "longest_run": "Our DFT code, revPBE+D3 single point (24 atoms, 128 k-points, spin-polarised, light settings): 2.5 min on 16 vCPUs (Intel Xeon)", "notes_on_the_results": {"notes": ["D3's coefficients change steeply with this crystal's size, which may have given it a false cell, energy, modulus or magnetic order."]}}, {"method": "rVV10", "program": "VASP 6.6.1", "values": {"volume": 15.53, "a": 5.711}, "minus_measured": {"volume": 0.21, "a": 0.025}, "volume_above_measured_percent": 1.3, "magnetic_order": "antiferromagnetic"}, {"method": "vdW-DF-cx", "program": "VASP 6.6.1", "values": {"volume": 14.31, "a": 5.558}, "minus_measured": {"volume": -1.01, "a": -0.128}, "volume_above_measured_percent": -6.6, "magnetic_order": "antiferromagnetic, undecided"}, {"method": "vdW-DF2", "program": "VASP 6.6.1", "values": {"volume": 17.16, "a": 5.905}, "minus_measured": {"volume": 1.84, "a": 0.219}, "volume_above_measured_percent": 12.0, "magnetic_order": "antiferromagnetic"}, {"method": "vdW-DF3-opt2", "program": "VASP 6.6.1", "values": {"volume": 14.56, "a": 5.591}, "minus_measured": {"volume": -0.76, "a": -0.095}, "volume_above_measured_percent": -4.9, "magnetic_order": "antiferromagnetic"}], "meta-GGAs": [{"method": "LAK", "program": "VASP 6.6.1", "values": {"volume": 16.6, "a": 5.84}, "minus_measured": {"volume": 1.28, "a": 0.154}, "volume_above_measured_percent": 8.4, "magnetic_order": "antiferromagnetic"}, {"method": "MS2", "program": "VASP 6.6.1", "values": {"volume": 15.37, "a": 5.692}, "minus_measured": {"volume": 0.05, "a": 0.006}, "volume_above_measured_percent": 0.3, "magnetic_order": "antiferromagnetic"}, {"method": "OFR2", "program": "VASP 6.6.1", "values": {"volume": 14.71, "a": 5.61}, "minus_measured": {"volume": -0.61, "a": -0.076}, "volume_above_measured_percent": -4.0, "magnetic_order": "antiferromagnetic"}, {"method": "revTPSS", "program": "VASP 6.6.1", "values": {"volume": 14.74, "a": 5.614}, "minus_measured": {"volume": -0.58, "a": -0.072}, "volume_above_measured_percent": -3.8, "magnetic_order": "antiferromagnetic"}, {"method": "r²SCAN", "program": "our DFT code", "values": {"volume": 15.39, "a": 5.695}, "minus_measured": {"volume": 0.07, "a": 0.009}, "volume_above_measured_percent": 0.5, "magnetic_order": "antiferromagnetic", "vCPU_hours": 4.1, "longest_run": "Our DFT code, r²SCAN single point with band energies (24 atoms, 6×6×6 k-mesh, bands at 70 k-points, spin-polarised): 2.5 min on 16 vCPUs (Intel Xeon)"}, {"method": "r²SCAN", "program": "VASP 6.6.1", "values": {"volume": 15.4, "a": 5.696}, "minus_measured": {"volume": 0.08, "a": 0.01}, "volume_above_measured_percent": 0.5, "magnetic_order": "antiferromagnetic"}, {"method": "r²SCAN", "program": "ABINIT 10.8.3", "values": {"volume": 15.44, "a": 5.701}, "minus_measured": {"volume": 0.12, "a": 0.015}, "volume_above_measured_percent": 0.8, "magnetic_order": "antiferromagnetic"}, {"method": "r²SCAN+D3", "program": "our DFT code", "values": {"volume": 15.05, "a": 5.653}, "minus_measured": {"volume": -0.27, "a": -0.033}, "volume_above_measured_percent": -1.7, "magnetic_order": "antiferromagnetic", "vCPU_hours": 6.3, "longest_run": "Our DFT code, r²SCAN+D3 single point with band energies (24 atoms, 216 k-points, bands at 43 k-points, spin-polarised): 4.4 min on 16 vCPUs (Intel Xeon)"}, {"method": "r²SCAN+D4", "program": "our DFT code", "values": {"volume": 15.17, "a": 5.667}, "minus_measured": {"volume": -0.15, "a": -0.019}, "volume_above_measured_percent": -1.0, "magnetic_order": "antiferromagnetic", "vCPU_hours": 4.5, "longest_run": "Our DFT code, r²SCAN+D4 single point with band energies (24 atoms, 6×6×6 k-mesh, bands at 51 k-points, spin-polarised): 2.2 min on 16 vCPUs (Intel Xeon)"}, {"method": "r²SCAN+rVV10", "program": "our DFT code", "values": {"volume": 15.18, "a": 5.669}, "minus_measured": {"volume": -0.14, "a": -0.017}, "volume_above_measured_percent": -0.9, "magnetic_order": "antiferromagnetic", "vCPU_hours": 4.8, "longest_run": "Our DFT code, r²SCAN+rVV10 relaxation (12 atoms, 250 k-points, spin-polarised, 6 steps): 4.1 min on 16 vCPUs (Intel Xeon)"}, {"method": "r²SCAN-L", "program": "VASP 6.6.1", "values": {"volume": 15.4, "a": 5.696}, "minus_measured": {"volume": 0.08, "a": 0.01}, "volume_above_measured_percent": 0.5, "magnetic_order": "antiferromagnetic"}, {"method": "r²SCAN, at 300 K with vibrations", "program": "Our DFT code; the learned potential PET-OMat", "structure_from": "r²SCAN", "calculation": "quasi-harmonic phonons", "magnetic_order_of_its_ground_state": "antiferromagnetic", "notes": ["Learned potentials only chose its wavevectors and screened its stability."], "values": {"volume": 15.59}, "details": {"volume": "and 15.39 without them"}, "minus_measured": {"volume": 0.27}, "vCPU_hours": 118, "longest_run": "Our DFT code, r²SCAN single point (48 atoms, 72 k-points, spin-polarised): 18 min on 16 vCPUs (Intel Xeon)"}], "functionals with a Hubbard U": [{"method": "PBE+U", "program": "our DFT code", "values": {"volume": 16.52, "a": 5.83}, "minus_measured": {"volume": 1.2, "a": 0.144}, "volume_above_measured_percent": 7.8, "magnetic_order": "antiferromagnetic", "vCPU_hours": 1.6, "longest_run": "Our DFT code, PBE+U single point (24 atoms, 64 k-points, spin-polarised, light settings): 82 s on 4 vCPUs (Intel Xeon)"}], "hybrid functionals": [{"method": "B3LYP", "program": "our DFT code", "values": {"volume": 16.71, "a": 5.853}, "minus_measured": {"volume": 1.39, "a": 0.167}, "volume_above_measured_percent": 9.1, "magnetic_order": "antiferromagnetic", "vCPU_hours": 19, "longest_run": "Our DFT code, B3LYP relaxation (24 atoms, 3×3×3 k-mesh, spin-polarised, 6 steps): 12 min on 16 vCPUs (Intel Xeon)"}, {"method": "HSE06", "program": "our DFT code", "values": {"volume": 15.79, "a": 5.743}, "minus_measured": {"volume": 0.47, "a": 0.057}, "volume_above_measured_percent": 3.1, "magnetic_order": "antiferromagnetic", "vCPU_hours": 14, "longest_run": "Our DFT code, HSE06 relaxation (24 atoms, 3×3×3 k-mesh, spin-polarised, 6 steps): 12 min on 16 vCPUs (AMD EPYC)"}, {"method": "HSE06+D3", "program": "our DFT code", "caution": "Some of these results are doubtful; see the notes after them.", "values": {"volume": 15.09, "a": 5.658}, "minus_measured": {"volume": -0.23, "a": -0.028}, "volume_above_measured_percent": -1.5, "magnetic_order": "antiferromagnetic", "vCPU_hours": 24, "longest_run": "Our DFT code, HSE06+D3 relaxation (24 atoms, 3×3×3 k-mesh, spin-polarised, 4 steps): 20 min on 16 vCPUs (Intel Xeon)", "notes_on_the_results": {"notes": ["D3's coefficients change steeply with this crystal's size, which may have given it a false cell, energy, modulus or magnetic order."]}}, {"method": "HSEsol", "program": "our DFT code", "values": {"volume": 15.11, "a": 5.659}, "minus_measured": {"volume": -0.21, "a": -0.027}, "volume_above_measured_percent": -1.4, "magnetic_order": "antiferromagnetic", "vCPU_hours": 21, "longest_run": "Our DFT code, HSEsol relaxation (24 atoms, 3×3×3 k-mesh, spin-polarised, 4 steps): 15 min on 16 vCPUs (AMD EPYC)"}, {"method": "PBE0", "program": "our DFT code", "values": {"volume": 15.78, "a": 5.742}, "minus_measured": {"volume": 0.46, "a": 0.056}, "volume_above_measured_percent": 3.0, "magnetic_order": "antiferromagnetic", "vCPU_hours": 19, "longest_run": "Our DFT code, PBE0 relaxation (24 atoms, 3×3×3 k-mesh, spin-polarised, 6 steps): 22 min on 16 vCPUs (AMD EPYC)"}, {"method": "r²SCAN0", "program": "our DFT code", "values": {"volume": 15.97, "a": 5.765}, "minus_measured": {"volume": 0.65, "a": 0.079}, "volume_above_measured_percent": 4.2, "magnetic_order": "antiferromagnetic", "vCPU_hours": 21, "longest_run": "Our DFT code, r²SCAN0 relaxation (24 atoms, 3×3×3 k-mesh, spin-polarised, 5 steps): 18 min on 16 vCPUs (Intel Xeon)"}, {"method": "r²SCANh", "program": "our DFT code", "values": {"volume": 15.65, "a": 5.727}, "minus_measured": {"volume": 0.33, "a": 0.041}, "volume_above_measured_percent": 2.2, "magnetic_order": "antiferromagnetic", "vCPU_hours": 13, "longest_run": "Our DFT code, r²SCANh relaxation (24 atoms, 3×3×3 k-mesh, spin-polarised, 4 steps): 8.4 min on 16 vCPUs (AMD EPYC)"}]}, "without_a_value": [{"methods": ["SCAN in VASP"], "why": "Our set-up doesn't run it."}, {"methods": ["AFQMC on the volume, on r²SCAN in our DFT code"], "why": "Our set-up doesn't run it: As it's set up here, AFQMC walks closed shells at one k-point, so it takes only an insulator without moments, and this crystal isn't one."}]}